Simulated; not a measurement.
{"formula": "CeSn3", "space_group": "Pm-3m", "property": "cell", "units": {"volume": "Å³ per atom", "a": "Å"}, "notes": ["The measured volume is a single paper's, mostly at room temperature, and other papers' can differ from it by 1 or 2%.", "A calculated cell leaves out zero-point and thermal expansion, unless its method names them.", "The starting structure is a measured one from the Crystallography Open Database, with 4 atoms in the primitive cell.", "Each ground state has the lowest of a few collinear magnetic orders, which needn't be the real crystal's.", "A method without structure_from relaxed the crystal itself. Its time sums all of its runs on this crystal, with any search of magnetic orders. A method with structure_from starts from that ground state, whose runs its time leaves out, and so does one with relaxed_again_from, which then relaxes the crystal by its own method. Runs on elements and free atoms, which many crystals share, are mostly left out too. Machines differ, so like runs' times can differ severalfold. K-points are counted before symmetry."], "measured": [{"quantity": "volume", "value": 26.14, "conditions": "at an unlisted temperature", "source": "Wyckoff, The Structure of Crystals, supplement to the second edition, 1935; COD 5910151", "remark": "Cells that old were often given in kX units, and so may be 0.2% too short."}, {"quantity": "a", "value": 4.711, "conditions": "at an unlisted temperature", "source": "Wyckoff, The Structure of Crystals, supplement to the second edition, 1935; COD 5910151"}], "calculated": {"the local density approximation": [{"method": "LDA", "program": "our DFT code", "values": {"volume": 24.36, "a": 4.601}, "minus_measured": {"volume": -1.78, "a": -0.11}, "volume_above_measured_percent": -6.8, "magnetic_order": "none", "vCPU_hours": 1.1, "longest_run": "Our DFT code, LDA relaxation (4 atoms, 2,000 k-points, spin-polarised, 4 steps): 3.3 min on 4 vCPUs (Intel Xeon)"}], "GGAs": [{"method": "AM05", "program": "VASP 6.6.1", "values": {"volume": 24.9, "a": 4.635}, "minus_measured": {"volume": -1.24, "a": -0.076}, "volume_above_measured_percent": -4.7, "magnetic_order": "none"}, {"method": "BLYP", "program": "our DFT code", "values": {"volume": 28.93, "a": 4.873}, "minus_measured": {"volume": 2.79, "a": 0.162}, "volume_above_measured_percent": 10.7, "magnetic_order": "antiferromagnetic", "vCPU_hours": 1.9, "longest_run": "Our DFT code, BLYP single point (8 atoms, 1,024 k-points, spin-polarised): 94 s on 4 vCPUs (Intel Xeon)"}, {"method": "PBE", "program": "our DFT code", "values": {"volume": 26.35, "a": 4.724}, "minus_measured": {"volume": 0.21, "a": 0.013}, "volume_above_measured_percent": 0.8, "magnetic_order": "antiferromagnetic", "vCPU_hours": 0.91, "longest_run": "Our DFT code, PBE single point with band energies (8 atoms, 1,024 k-points, bands at 45 k-points, spin-polarised): 2.2 min on 4 vCPUs (Intel Xeon)"}, {"method": "PBEsol", "program": "our DFT code", "values": {"volume": 25.0, "a": 4.642}, "minus_measured": {"volume": -1.14, "a": -0.069}, "volume_above_measured_percent": -4.3, "magnetic_order": "antiferromagnetic, undecided", "vCPU_hours": 1.4, "longest_run": "Our DFT code, PBEsol relaxation (4 atoms, 2,000 k-points, spin-polarised, 4 steps): 3.6 min on 4 vCPUs (Intel Xeon)"}, {"method": "revPBE", "program": "our DFT code", "values": {"volume": 26.9, "a": 4.756}, "minus_measured": {"volume": 0.76, "a": 0.045}, "volume_above_measured_percent": 2.9, "magnetic_order": "antiferromagnetic", "vCPU_hours": 1.5, "longest_run": "Our DFT code, revPBE single point with band energies (8 atoms, 1,024 k-points, bands at 45 k-points, spin-polarised): 2.5 min on 4 vCPUs (Intel Xeon)"}, {"method": "RPBE", "program": "our DFT code", "values": {"volume": 27.11, "a": 4.769}, "minus_measured": {"volume": 0.97, "a": 0.058}, "volume_above_measured_percent": 3.7, "magnetic_order": "antiferromagnetic", "vCPU_hours": 1.5, "longest_run": "Our DFT code, RPBE single point with band energies (8 atoms, 1,024 k-points, bands at 45 k-points, spin-polarised): 2.6 min on 4 vCPUs (Intel Xeon)"}, {"method": "PBEsol, at 300 K with vibrations, on the crystal relaxed again in that", "program": "Our DFT code; the learned potential PET-OMat", "relaxed_again_from": "r²SCAN", "calculation": "quasi-harmonic phonons", "magnetic_order_of_its_ground_state": "ferromagnetic, undecided", "notes": ["Learned potentials only chose its wavevectors and screened its stability."], "values": {"volume": 25.37}, "details": {"volume": "and 25.00 without them"}, "minus_measured": {"volume": -0.77}, "vCPU_hours": 14, "longest_run": "Our DFT code, PBEsol single point (16 atoms, 64 k-points, spin-polarised): 6.7 min on 16 vCPUs (Intel Xeon)"}], "GGAs with dispersion forces": [{"method": "BEEF-vdW", "program": "VASP 6.6.1", "values": {"volume": 27.23, "a": 4.776}, "minus_measured": {"volume": 1.09, "a": 0.065}, "volume_above_measured_percent": 4.2, "magnetic_order": "antiferromagnetic"}, {"method": "optB86b-vdW", "program": "VASP 6.6.1", "values": {"volume": 25.79, "a": 4.69}, "minus_measured": {"volume": -0.35, "a": -0.021}, "volume_above_measured_percent": -1.3, "magnetic_order": "antiferromagnetic, undecided"}, {"method": "optB88-vdW", "program": "VASP 6.6.1", "values": {"volume": 26.61, "a": 4.739}, "minus_measured": {"volume": 0.47, "a": 0.028}, "volume_above_measured_percent": 1.8, "magnetic_order": "antiferromagnetic"}, {"method": "PBE+D3", "program": "our DFT code", "values": {"volume": 25.21, "a": 4.655}, "minus_measured": {"volume": -0.93, "a": -0.056}, "volume_above_measured_percent": -3.5, "magnetic_order": "antiferromagnetic", "vCPU_hours": 1.0, "longest_run": "Our DFT code, PBE+D3 relaxation (4 atoms, 2,000 k-points, spin-polarised, 4 steps): 4.3 min on 4 vCPUs (Intel Xeon)"}, {"method": "rev-vdW-DF2", "program": "VASP 6.6.1", "values": {"volume": 25.94, "a": 4.699}, "minus_measured": {"volume": -0.2, "a": -0.012}, "volume_above_measured_percent": -0.7, "magnetic_order": "antiferromagnetic, undecided"}, {"method": "revPBE+D3", "program": "our DFT code", "values": {"volume": 24.79, "a": 4.629}, "minus_measured": {"volume": -1.35, "a": -0.082}, "volume_above_measured_percent": -5.2, "magnetic_order": "antiferromagnetic", "vCPU_hours": 1.1, "longest_run": "Our DFT code, revPBE+D3 relaxation (4 atoms, 2,000 k-points, spin-polarised, 4 steps): 4.0 min on 4 vCPUs (Intel Xeon)"}, {"method": "rVV10", "program": "VASP 6.6.1", "values": {"volume": 27.28, "a": 4.779}, "minus_measured": {"volume": 1.14, "a": 0.068}, "volume_above_measured_percent": 4.4, "magnetic_order": "antiferromagnetic"}, {"method": "vdW-DF-cx", "program": "VASP 6.6.1", "values": {"volume": 25.23, "a": 4.656}, "minus_measured": {"volume": -0.91, "a": -0.055}, "volume_above_measured_percent": -3.5, "magnetic_order": "ferromagnetic, undecided"}, {"method": "vdW-DF2", "program": "VASP 6.6.1", "values": {"volume": 30.32, "a": 4.95}, "minus_measured": {"volume": 4.18, "a": 0.239}, "volume_above_measured_percent": 16.0, "magnetic_order": "antiferromagnetic"}, {"method": "vdW-DF3-opt2", "program": "VASP 6.6.1", "values": {"volume": 25.82, "a": 4.692}, "minus_measured": {"volume": -0.32, "a": -0.019}, "volume_above_measured_percent": -1.2, "magnetic_order": "antiferromagnetic, undecided"}], "meta-GGAs": [{"method": "LAK", "program": "VASP 6.6.1", "values": {"volume": 28.22, "a": 4.833}, "minus_measured": {"volume": 2.08, "a": 0.122}, "volume_above_measured_percent": 8.0, "magnetic_order": "antiferromagnetic, undecided"}, {"method": "MS2", "program": "VASP 6.6.1", "notes": ["In our tests on magnetic metals, MS2's runs in VASP on one structure settled in states up to 0.17 eV per atom apart."], "values": {"volume": 25.32, "a": 4.662}, "minus_measured": {"volume": -0.82, "a": -0.049}, "volume_above_measured_percent": -3.1, "magnetic_order": "antiferromagnetic"}, {"method": "r²SCAN", "program": "our DFT code", "values": {"volume": 26.57, "a": 4.737}, "minus_measured": {"volume": 0.43, "a": 0.026}, "volume_above_measured_percent": 1.7, "magnetic_order": "ferromagnetic, undecided", "vCPU_hours": 2.2, "longest_run": "Our DFT code, r²SCAN single point (4 atoms, 2,016 k-points, spin-polarised): 1.8 min on 4 vCPUs (AMD EPYC)"}, {"method": "r²SCAN", "program": "VASP 6.6.1", "values": {"volume": 26.35, "a": 4.724}, "minus_measured": {"volume": 0.21, "a": 0.013}, "volume_above_measured_percent": 0.8, "magnetic_order": "antiferromagnetic"}, {"method": "r²SCAN+D3", "program": "our DFT code", "values": {"volume": 25.78, "a": 4.689}, "minus_measured": {"volume": -0.36, "a": -0.022}, "volume_above_measured_percent": -1.4, "magnetic_order": "antiferromagnetic", "vCPU_hours": 0.75, "longest_run": "Our DFT code, r²SCAN+D3 single point (8 atoms, 250 k-points, spin-polarised, light settings): 2.6 min on 4 vCPUs (Intel Xeon)"}, {"method": "r²SCAN+D4", "program": "our DFT code", "values": {"volume": 25.97, "a": 4.701}, "minus_measured": {"volume": -0.17, "a": -0.01}, "volume_above_measured_percent": -0.6, "magnetic_order": "antiferromagnetic", "vCPU_hours": 0.81, "longest_run": "Our DFT code, r²SCAN+D4 single point (8 atoms, 250 k-points, spin-polarised, light settings): 3.0 min on 4 vCPUs (Intel Xeon)"}, {"method": "r²SCAN+rVV10", "program": "our DFT code", "values": {"volume": 25.85, "a": 4.694}, "minus_measured": {"volume": -0.29, "a": -0.017}, "volume_above_measured_percent": -1.1, "magnetic_order": "antiferromagnetic", "vCPU_hours": 0.94, "longest_run": "Our DFT code, r²SCAN+rVV10 relaxation (4 atoms, 500 k-points, spin-polarised, 5 steps): 2.0 min on 4 vCPUs (Intel Xeon)"}, {"method": "r²SCAN, at 300 K with vibrations", "program": "Our DFT code; the learned potential PET-OMat", "structure_from": "r²SCAN", "calculation": "quasi-harmonic phonons", "magnetic_order_of_its_ground_state": "ferromagnetic, undecided", "notes": ["Learned potentials only chose its wavevectors and screened its stability."], "values": {"volume": 27.03}, "details": {"volume": "and 26.57 without them"}, "minus_measured": {"volume": 0.89}, "vCPU_hours": 16, "longest_run": "Our DFT code, r²SCAN single point (16 atoms, 75 k-points, spin-polarised): 10 min on 16 vCPUs (Intel Xeon)"}], "hybrid functionals": [{"method": "B3LYP", "program": "our DFT code", "values": {"volume": 28.55, "a": 4.852}, "minus_measured": {"volume": 2.41, "a": 0.141}, "volume_above_measured_percent": 9.2, "magnetic_order": "ferromagnetic, undecided", "vCPU_hours": 23, "longest_run": "Our DFT code, B3LYP relaxation (8 atoms, 128 k-points, spin-polarised, 5 steps): 21 min on 16 vCPUs (Intel Xeon)"}, {"method": "HSE06", "program": "our DFT code", "values": {"volume": 26.73, "a": 4.746}, "minus_measured": {"volume": 0.59, "a": 0.035}, "volume_above_measured_percent": 2.3, "magnetic_order": "ferromagnetic, undecided", "vCPU_hours": 17, "longest_run": "Our DFT code, HSE06 relaxation (8 atoms, 128 k-points, spin-polarised, 4 steps): 12 min on 16 vCPUs (Intel Xeon)"}, {"method": "HSE06+D3", "program": "our DFT code", "values": {"volume": 25.1, "a": 4.648}, "minus_measured": {"volume": -1.04, "a": -0.063}, "volume_above_measured_percent": -4.0, "magnetic_order": "antiferromagnetic, undecided", "vCPU_hours": 9.2, "longest_run": "Our DFT code, HSE06+D3 relaxation (8 atoms, 128 k-points, spin-polarised, 5 steps): 16 min on 16 vCPUs (AMD EPYC)"}, {"method": "HSEsol", "program": "our DFT code", "values": {"volume": 25.87, "a": 4.695}, "minus_measured": {"volume": -0.27, "a": -0.016}, "volume_above_measured_percent": -1.0, "magnetic_order": "antiferromagnetic, undecided", "vCPU_hours": 15, "longest_run": "Our DFT code, HSEsol relaxation (8 atoms, 128 k-points, spin-polarised, 4 steps): 11 min on 16 vCPUs (AMD EPYC)"}, {"method": "PBE0", "program": "our DFT code", "values": {"volume": 26.68, "a": 4.743}, "minus_measured": {"volume": 0.54, "a": 0.032}, "volume_above_measured_percent": 2.1, "magnetic_order": "ferrimagnetic, undecided", "vCPU_hours": 24, "longest_run": "Our DFT code, PBE0 relaxation (8 atoms, 128 k-points, spin-polarised, 4 steps): 31 min on 16 vCPUs (Intel Xeon)"}, {"method": "r²SCAN0", "program": "our DFT code", "values": {"volume": 26.65, "a": 4.741}, "minus_measured": {"volume": 0.51, "a": 0.03}, "volume_above_measured_percent": 2.0, "magnetic_order": "ferromagnetic, undecided", "vCPU_hours": 27, "longest_run": "Our DFT code, r²SCAN0 single point (8 atoms, 128 k-points, spin-polarised): 37 min on 16 vCPUs (Intel Xeon)"}, {"method": "r²SCANh", "program": "our DFT code", "values": {"volume": 26.71, "a": 4.745}, "minus_measured": {"volume": 0.57, "a": 0.034}, "volume_above_measured_percent": 2.2, "magnetic_order": "antiferromagnetic, undecided", "vCPU_hours": 19, "longest_run": "Our DFT code, r²SCANh relaxation (8 atoms, 128 k-points, spin-polarised, 5 steps): 28 min on 16 vCPUs (Intel Xeon)"}]}, "without_a_value": [{"methods": ["SCAN in VASP", "OFR2 in VASP"], "why": "It gave no result. The electrons did not reach self-consistency."}, {"methods": ["revTPSS in VASP"], "why": "Our set-up doesn't run it."}, {"methods": ["AFQMC on the volume, on r²SCAN in our DFT code"], "why": "Our set-up doesn't run it: As it's set up here, AFQMC walks closed shells at one k-point, so it takes only an insulator without moments, and this crystal isn't one."}]}